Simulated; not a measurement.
{"formula": "TmZn", "space_group": "Pm-3m", "property": "cell", "units": {"volume": "Å³ per atom", "a": "Å"}, "notes": ["The measured volume is a single paper's, mostly at room temperature, and other papers' can differ from it by 1 or 2%.", "A calculated cell leaves out zero-point and thermal expansion, unless its method names them.", "The starting structure is a measured one from the Crystallography Open Database, with 2 atoms in the primitive cell.", "Our PAW files hold the 4f electrons of Tm in the core, as those of a trivalent ion, so its 4f moments and levels are left out unless a method treats that shell by name.", "A method without structure_from relaxed the crystal itself. Its time sums all of its runs on this crystal, with any search of magnetic orders. A method with structure_from starts from that ground state, whose runs its time leaves out, and so does one with relaxed_again_from, which then relaxes the crystal by its own method. Runs on elements and free atoms, which many crystals share, are mostly left out too. Machines differ, so like runs' times can differ severalfold. K-points are counted before symmetry."], "measured": [{"quantity": "volume", "value": 21.7, "conditions": "at an unlisted temperature", "source": "Sov. J. Contemp. Phys. 25, 24, 1990; COD 1539463"}, {"quantity": "a", "value": 3.514, "conditions": "at an unlisted temperature", "source": "Sov. J. Contemp. Phys. 25, 24, 1990; COD 1539463"}], "calculated": {"the local density approximation": [{"method": "LDA", "program": "our DFT code", "values": {"volume": 19.78, "a": 3.407}, "minus_measured": {"volume": -1.92, "a": -0.107}, "volume_above_measured_percent": -8.8, "vCPU_hours": 0.11, "longest_run": "Our DFT code, LDA relaxation (2 atoms, 2,000 k-points, 7 steps): 17 s on 4 vCPUs (Intel Xeon)"}], "GGAs": [{"method": "AM05", "program": "VASP 6.6.1", "values": {"volume": 20.8, "a": 3.465}, "minus_measured": {"volume": -0.9, "a": -0.049}, "volume_above_measured_percent": -4.1}, {"method": "BLYP", "program": "our DFT code", "values": {"volume": 22.71, "a": 3.568}, "minus_measured": {"volume": 1.01, "a": 0.054}, "volume_above_measured_percent": 4.7, "vCPU_hours": 0.14, "longest_run": "Our DFT code, BLYP relaxation (2 atoms, 2,000 k-points, 7 steps): 17 s on 4 vCPUs (Intel Xeon)"}, {"method": "PBE", "program": "our DFT code", "values": {"volume": 21.81, "a": 3.52}, "minus_measured": {"volume": 0.11, "a": 0.006}, "volume_above_measured_percent": 0.5, "vCPU_hours": 0.11, "longest_run": "Our DFT code, PBE relaxation (2 atoms, 2,000 k-points, 6 steps): 15 s on 4 vCPUs (Intel Xeon)"}, {"method": "PBEsol", "program": "our DFT code", "values": {"volume": 20.69, "a": 3.459}, "minus_measured": {"volume": -1.01, "a": -0.055}, "volume_above_measured_percent": -4.6, "vCPU_hours": 0.13, "longest_run": "Our DFT code, PBEsol relaxation (2 atoms, 2,000 k-points, 7 steps): 18 s on 4 vCPUs (Intel Xeon)"}, {"method": "revPBE", "program": "our DFT code", "values": {"volume": 22.43, "a": 3.553}, "minus_measured": {"volume": 0.73, "a": 0.039}, "volume_above_measured_percent": 3.4, "vCPU_hours": 0.13, "longest_run": "Our DFT code, revPBE relaxation (2 atoms, 2,000 k-points, 7 steps): 18 s on 4 vCPUs (Intel Xeon)"}, {"method": "RPBE", "program": "our DFT code", "values": {"volume": 22.66, "a": 3.565}, "minus_measured": {"volume": 0.96, "a": 0.051}, "volume_above_measured_percent": 4.4, "vCPU_hours": 0.15, "longest_run": "Our DFT code, RPBE relaxation (2 atoms, 2,000 k-points, spin-polarised, 7 steps): 44 s on 4 vCPUs (Intel Xeon)"}, {"method": "PBEsol, at 300 K with vibrations, on the crystal relaxed again in that", "program": "Our DFT code; the learned potential PET-OMat", "relaxed_again_from": "r²SCAN", "calculation": "quasi-harmonic phonons", "notes": ["Learned potentials only chose its wavevectors and screened its stability."], "values": {"volume": 20.93}, "details": {"volume": "and 20.69 without them"}, "minus_measured": {"volume": -0.77}, "vCPU_hours": 1.7, "longest_run": "Our DFT code, PBEsol single point (16 atoms, 84 k-points): 96 s on 4 vCPUs (Intel Xeon)"}], "GGAs with dispersion forces": [{"method": "BEEF-vdW", "program": "VASP 6.6.1", "values": {"volume": 21.98, "a": 3.529}, "minus_measured": {"volume": 0.28, "a": 0.015}, "volume_above_measured_percent": 1.3}, {"method": "optB86b-vdW", "program": "VASP 6.6.1", "values": {"volume": 21.13, "a": 3.483}, "minus_measured": {"volume": -0.57, "a": -0.031}, "volume_above_measured_percent": -2.6}, {"method": "optB88-vdW", "program": "VASP 6.6.1", "values": {"volume": 21.43, "a": 3.5}, "minus_measured": {"volume": -0.27, "a": -0.014}, "volume_above_measured_percent": -1.2}, {"method": "PBE+D3", "program": "our DFT code", "values": {"volume": 20.9, "a": 3.47}, "minus_measured": {"volume": -0.8, "a": -0.044}, "volume_above_measured_percent": -3.7, "vCPU_hours": 0.12, "longest_run": "Our DFT code, PBE+D3 relaxation (2 atoms, 2,000 k-points, 7 steps): 18 s on 4 vCPUs (Intel Xeon)"}, {"method": "rev-vdW-DF2", "program": "VASP 6.6.1", "values": {"volume": 21.2, "a": 3.487}, "minus_measured": {"volume": -0.5, "a": -0.027}, "volume_above_measured_percent": -2.3}, {"method": "revPBE+D3", "program": "our DFT code", "values": {"volume": 20.71, "a": 3.46}, "minus_measured": {"volume": -0.99, "a": -0.054}, "volume_above_measured_percent": -4.6, "vCPU_hours": 0.14, "longest_run": "Our DFT code, revPBE+D3 relaxation (2 atoms, 2,000 k-points, 7 steps): 17 s on 4 vCPUs (Intel Xeon)"}, {"method": "rVV10", "program": "VASP 6.6.1", "values": {"volume": 21.98, "a": 3.529}, "minus_measured": {"volume": 0.28, "a": 0.015}, "volume_above_measured_percent": 1.3}, {"method": "vdW-DF-cx", "program": "VASP 6.6.1", "values": {"volume": 20.84, "a": 3.467}, "minus_measured": {"volume": -0.86, "a": -0.047}, "volume_above_measured_percent": -3.9}, {"method": "vdW-DF2", "program": "VASP 6.6.1", "values": {"volume": 23.23, "a": 3.595}, "minus_measured": {"volume": 1.53, "a": 0.081}, "volume_above_measured_percent": 7.1}, {"method": "vdW-DF3-opt2", "program": "VASP 6.6.1", "values": {"volume": 21.08, "a": 3.48}, "minus_measured": {"volume": -0.62, "a": -0.034}, "volume_above_measured_percent": -2.9}], "meta-GGAs": [{"method": "LAK", "program": "VASP 6.6.1", "values": {"volume": 22.34, "a": 3.549}, "minus_measured": {"volume": 0.64, "a": 0.035}, "volume_above_measured_percent": 3.0}, {"method": "MS2", "program": "VASP 6.6.1", "values": {"volume": 20.73, "a": 3.461}, "minus_measured": {"volume": -0.97, "a": -0.053}, "volume_above_measured_percent": -4.5}, {"method": "OFR2", "program": "VASP 6.6.1", "values": {"volume": 20.74, "a": 3.461}, "minus_measured": {"volume": -0.96, "a": -0.053}, "volume_above_measured_percent": -4.4}, {"method": "revTPSS", "program": "VASP 6.6.1", "values": {"volume": 20.77, "a": 3.463}, "minus_measured": {"volume": -0.93, "a": -0.051}, "volume_above_measured_percent": -4.3}, {"method": "r²SCAN", "program": "our DFT code", "values": {"volume": 21.23, "a": 3.489}, "minus_measured": {"volume": -0.47, "a": -0.025}, "volume_above_measured_percent": -2.2, "vCPU_hours": 0.22, "longest_run": "Our DFT code, r²SCAN single point (4 atoms, 864 k-points, spin-polarised, light settings): 26 s on 4 vCPUs (Intel Xeon)"}, {"method": "r²SCAN", "program": "VASP 6.6.1", "values": {"volume": 21.28, "a": 3.491}, "minus_measured": {"volume": -0.42, "a": -0.023}, "volume_above_measured_percent": -1.9}, {"method": "r²SCAN+D3", "program": "our DFT code", "values": {"volume": 20.82, "a": 3.466}, "minus_measured": {"volume": -0.88, "a": -0.048}, "volume_above_measured_percent": -4.0, "vCPU_hours": 0.22, "longest_run": "Our DFT code, r²SCAN+D3 single point (4 atoms, 864 k-points, spin-polarised, light settings): 24 s on 4 vCPUs (Intel Xeon)"}, {"method": "r²SCAN+D4", "program": "our DFT code", "values": {"volume": 21.06, "a": 3.479}, "minus_measured": {"volume": -0.64, "a": -0.035}, "volume_above_measured_percent": -3.0, "vCPU_hours": 0.21, "longest_run": "Our DFT code, r²SCAN+D4 single point (4 atoms, 864 k-points, spin-polarised, light settings): 23 s on 4 vCPUs (Intel Xeon)"}, {"method": "r²SCAN+rVV10", "program": "our DFT code", "values": {"volume": 20.91, "a": 3.471}, "minus_measured": {"volume": -0.79, "a": -0.043}, "volume_above_measured_percent": -3.6, "vCPU_hours": 0.27, "longest_run": "Our DFT code, r²SCAN+rVV10 relaxation (2 atoms, 2,000 k-points, 7 steps): 33 s on 4 vCPUs (Intel Xeon)"}, {"method": "SCAN", "program": "VASP 6.6.1", "values": {"volume": 20.93, "a": 3.472}, "minus_measured": {"volume": -0.77, "a": -0.042}, "volume_above_measured_percent": -3.6}, {"method": "r²SCAN, at 300 K with vibrations", "program": "Our DFT code; the learned potential PET-OMat", "structure_from": "r²SCAN", "calculation": "quasi-harmonic phonons", "notes": ["Learned potentials only chose its wavevectors and screened its stability."], "values": {"volume": 21.45}, "details": {"volume": "and 21.23 without them"}, "minus_measured": {"volume": -0.25}, "vCPU_hours": 1.9, "longest_run": "Our DFT code, r²SCAN single point (16 atoms, 84 k-points): 39 s on 16 vCPUs (Intel Xeon)"}], "hybrid functionals": [{"method": "B3LYP", "program": "our DFT code", "values": {"volume": 22.38, "a": 3.551}, "minus_measured": {"volume": 0.68, "a": 0.037}, "volume_above_measured_percent": 3.2, "vCPU_hours": 2.0, "longest_run": "Our DFT code, B3LYP relaxation (2 atoms, 11×11×11 k-mesh, 5 steps): 6.5 min on 16 vCPUs (Intel Xeon)"}, {"method": "HSE06", "program": "our DFT code", "values": {"volume": 21.92, "a": 3.526}, "minus_measured": {"volume": 0.22, "a": 0.012}, "volume_above_measured_percent": 1.0, "vCPU_hours": 1.3, "longest_run": "Our DFT code, HSE06 relaxation (2 atoms, 11×11×11 k-mesh, 4 steps): 3.9 min on 16 vCPUs (Intel Xeon)"}, {"method": "HSE06+D3", "program": "our DFT code", "values": {"volume": 20.64, "a": 3.456}, "minus_measured": {"volume": -1.06, "a": -0.058}, "volume_above_measured_percent": -4.9, "vCPU_hours": 1.7, "longest_run": "Our DFT code, HSE06+D3 relaxation (2 atoms, 11×11×11 k-mesh, 4 steps): 5.2 min on 16 vCPUs (Intel Xeon)"}, {"method": "HSEsol", "program": "our DFT code", "values": {"volume": 21.11, "a": 3.482}, "minus_measured": {"volume": -0.59, "a": -0.032}, "volume_above_measured_percent": -2.7, "vCPU_hours": 1.1, "longest_run": "Our DFT code, HSEsol relaxation (2 atoms, 11×11×11 k-mesh, 4 steps): 3.4 min on 16 vCPUs (AMD EPYC)"}, {"method": "PBE0", "program": "our DFT code", "values": {"volume": 21.86, "a": 3.523}, "minus_measured": {"volume": 0.16, "a": 0.009}, "volume_above_measured_percent": 0.8, "vCPU_hours": 1.0, "longest_run": "Our DFT code, PBE0 relaxation (2 atoms, 11×11×11 k-mesh, 4 steps): 3.0 min on 16 vCPUs (AMD EPYC)"}, {"method": "r²SCAN0", "program": "our DFT code", "values": {"volume": 21.54, "a": 3.506}, "minus_measured": {"volume": -0.16, "a": -0.008}, "volume_above_measured_percent": -0.7, "vCPU_hours": 1.1, "longest_run": "Our DFT code, r²SCAN0 relaxation (2 atoms, 11×11×11 k-mesh, 4 steps): 3.3 min on 16 vCPUs (AMD EPYC)"}, {"method": "r²SCANh", "program": "our DFT code", "values": {"volume": 21.36, "a": 3.496}, "minus_measured": {"volume": -0.34, "a": -0.018}, "volume_above_measured_percent": -1.5, "vCPU_hours": 1.0, "longest_run": "Our DFT code, r²SCANh relaxation (2 atoms, 11×11×11 k-mesh, 4 steps): 3.1 min on 16 vCPUs (Intel Xeon)"}]}, "without_a_value": [{"methods": ["AFQMC on the volume, on r²SCAN in our DFT code"], "why": "Our set-up doesn't run it: AFQMC isn't set up for Tm, for want of an atomic dataset with which its Hartree–Fock and RPA parts are known to be sound."}]}